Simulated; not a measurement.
{"formula": "Li2B4O7", "space_group": "I4_1cd", "property": "cell", "units": {"volume": "Å³ per atom", "a": "Å", "c": "Å"}, "notes": ["The measured volume is a single paper's, mostly at room temperature, and other papers' can differ from it by 1 or 2%.", "A calculated cell leaves out zero-point and thermal expansion, unless its method names them.", "The starting structure is a measured one from the Crystallography Open Database, with 52 atoms in the primitive cell.", "A method without structure_from relaxed the crystal itself. Its time sums all of its runs on this crystal, with any search of magnetic orders. A method with structure_from starts from that ground state, whose runs its time leaves out, and so does one with relaxed_again_from, which then relaxes the crystal by its own method. Runs on elements and free atoms, which many crystals share, are mostly left out too. Machines differ, so like runs' times can differ severalfold. K-points are counted before symmetry."], "measured": [{"quantity": "volume", "value": 8.89, "conditions": "at an unlisted temperature", "source": "Muradyan et al., Kristallografiya 34, 1400, 1989; COD 1511473"}, {"quantity": "a", "value": 9.479, "conditions": "at an unlisted temperature", "source": "Muradyan et al., Kristallografiya 34, 1400, 1989; COD 1511473"}, {"quantity": "c", "value": 10.29, "conditions": "at an unlisted temperature", "source": "Muradyan et al., Kristallografiya 34, 1400, 1989; COD 1511473"}], "calculated": {"learned potentials": [{"method": "MACE-MPA-0 (a learned potential that was trained on PBE), at its own relaxed structure and not DFT's", "program": "UPET 0.3.1; MACE 0.3.16; ASE 3.30", "calculation": "a look by learned potentials", "values": {"volume": 9.73}, "minus_measured": {"volume": 0.84}, "vCPU_hours": 3.1, "longest_run": "The learned potentials MACE-MPA-0, PET-MAD, PET-OMat and PET-OMATPES, relaxation in each (128 atoms): 7.3 min on 16 vCPUs (AMD EPYC)", "time_is_shared_with": ["PET-MAD", "PET-OMATPES", "PET-OMat"]}, {"method": "PET-MAD (a learned potential that was trained on r²SCAN), at its own relaxed structure and not DFT's", "program": "UPET 0.3.1; MACE 0.3.16; ASE 3.30", "calculation": "a look by learned potentials", "values": {"volume": 8.98}, "minus_measured": {"volume": 0.09}, "vCPU_hours": 3.1, "longest_run": "The learned potentials MACE-MPA-0, PET-MAD, PET-OMat and PET-OMATPES, relaxation in each (128 atoms): 7.3 min on 16 vCPUs (AMD EPYC)", "time_is_shared_with": ["PET-OMATPES", "PET-OMat", "MACE-MPA-0"]}, {"method": "PET-OMat (a learned potential that was trained on PBE), at its own relaxed structure and not DFT's", "program": "UPET 0.3.1; MACE 0.3.16; ASE 3.30", "calculation": "a look by learned potentials", "values": {"volume": 9.58}, "minus_measured": {"volume": 0.69}, "vCPU_hours": 3.1, "longest_run": "The learned potentials MACE-MPA-0, PET-MAD, PET-OMat and PET-OMATPES, relaxation in each (128 atoms): 7.3 min on 16 vCPUs (AMD EPYC)", "time_is_shared_with": ["PET-MAD", "PET-OMATPES", "MACE-MPA-0"]}, {"method": "PET-OMATPES (a learned potential that was trained on r²SCAN), at its own relaxed structure and not DFT's", "program": "UPET 0.3.1; MACE 0.3.16; ASE 3.30", "calculation": "a look by learned potentials", "values": {"volume": 8.87}, "minus_measured": {"volume": -0.02}, "vCPU_hours": 3.1, "longest_run": "The learned potentials MACE-MPA-0, PET-MAD, PET-OMat and PET-OMATPES, relaxation in each (128 atoms): 7.3 min on 16 vCPUs (AMD EPYC)", "time_is_shared_with": ["PET-MAD", "PET-OMat", "MACE-MPA-0"]}], "the local density approximation": [{"method": "LDA", "program": "our DFT code", "values": {"volume": 8.54, "a": 9.319, "c": 10.224}, "minus_measured": {"volume": -0.35, "a": -0.16, "c": -0.066}, "volume_above_measured_percent": -4.0, "vCPU_hours": 0.42, "longest_run": "Our DFT code, LDA single point (52 atoms, 3×3×3 k-mesh, spin-polarised): 70 s on 4 vCPUs (Intel Xeon)"}], "GGAs": [{"method": "AM05", "program": "VASP 6.6.1", "values": {"volume": 9.41, "a": 9.521, "c": 10.796}, "minus_measured": {"volume": 0.52, "a": 0.042, "c": 0.506}, "volume_above_measured_percent": 5.8}, {"method": "BLYP", "program": "our DFT code", "values": {"volume": 9.93, "a": 9.614, "c": 11.169}, "minus_measured": {"volume": 1.04, "a": 0.135, "c": 0.879}, "volume_above_measured_percent": 11.7, "vCPU_hours": 0.71, "longest_run": "Our DFT code, BLYP relaxation (52 atoms, 3×3×3 k-mesh, 12 steps): 85 s on 16 vCPUs (Intel Xeon)"}, {"method": "PBE", "program": "VASP 6.6.1", "values": {"volume": 9.58, "a": 9.561, "c": 10.897}, "minus_measured": {"volume": 0.69, "a": 0.082, "c": 0.607}, "volume_above_measured_percent": 7.7}, {"method": "PBE", "program": "our DFT code", "values": {"volume": 9.59, "a": 9.56, "c": 10.912}, "minus_measured": {"volume": 0.7, "a": 0.081, "c": 0.622}, "volume_above_measured_percent": 7.9, "vCPU_hours": 0.59, "longest_run": "Our DFT code, PBE single point (52 atoms, 3×3×3 k-mesh, spin-polarised): 74 s on 4 vCPUs (Intel Xeon)"}, {"method": "PBEsol", "program": "our DFT code", "values": {"volume": 9.1, "a": 9.468, "c": 10.551}, "minus_measured": {"volume": 0.21, "a": -0.011, "c": 0.261}, "volume_above_measured_percent": 2.3, "vCPU_hours": 0.47, "longest_run": "Our DFT code, PBEsol single point (52 atoms, 3×3×3 k-mesh, spin-polarised): 73 s on 4 vCPUs (Intel Xeon)"}, {"method": "PBEsol", "program": "VASP 6.6.1", "values": {"volume": 9.1, "a": 9.476, "c": 10.542}, "minus_measured": {"volume": 0.21, "a": -0.003, "c": 0.252}, "volume_above_measured_percent": 2.4}, {"method": "revPBE", "program": "our DFT code", "values": {"volume": 10.03, "a": 9.649, "c": 11.207}, "minus_measured": {"volume": 1.14, "a": 0.17, "c": 0.917}, "volume_above_measured_percent": 12.8, "vCPU_hours": 0.89, "longest_run": "Our DFT code, revPBE relaxation (52 atoms, 3×3×3 k-mesh, 13 steps): 94 s on 16 vCPUs (Intel Xeon)"}, {"method": "RPBE", "program": "our DFT code", "caution": "Some of these results are doubtful; see the notes after them.", "values": {"volume": 10.12, "a": 9.665, "c": 11.268}, "minus_measured": {"volume": 1.23, "a": 0.186, "c": 0.978}, "volume_above_measured_percent": 13.9, "vCPU_hours": 0.61, "longest_run": "Our DFT code, RPBE single point (52 atoms, 3×3×3 k-mesh, spin-polarised): 74 s on 4 vCPUs (Intel Xeon)", "notes_on_the_results": {"notes": ["Its relaxation moved far from the starting structure, so its bonding may differ from the real crystal's."]}}], "GGAs with dispersion forces": [{"method": "BEEF-vdW", "program": "VASP 6.6.1", "values": {"volume": 9.57, "a": 9.572, "c": 10.869}, "minus_measured": {"volume": 0.68, "a": 0.093, "c": 0.579}, "volume_above_measured_percent": 7.7}, {"method": "optB86b-vdW", "program": "VASP 6.6.1", "values": {"volume": 8.9, "a": 9.463, "c": 10.34}, "minus_measured": {"volume": 0.01, "a": -0.016, "c": 0.05}, "volume_above_measured_percent": 0.2}, {"method": "optB88-vdW", "program": "VASP 6.6.1", "values": {"volume": 8.95, "a": 9.475, "c": 10.366}, "minus_measured": {"volume": 0.06, "a": -0.004, "c": 0.076}, "volume_above_measured_percent": 0.7}, {"method": "PBE+D3", "program": "our DFT code", "values": {"volume": 9.0, "a": 9.467, "c": 10.44}, "minus_measured": {"volume": 0.11, "a": -0.012, "c": 0.15}, "volume_above_measured_percent": 1.2, "vCPU_hours": 0.47, "longest_run": "Our DFT code, PBE+D3 single point (52 atoms, 3×3×3 k-mesh, spin-polarised): 73 s on 4 vCPUs (Intel Xeon)"}, {"method": "rev-vdW-DF2", "program": "VASP 6.6.1", "values": {"volume": 8.98, "a": 9.476, "c": 10.407}, "minus_measured": {"volume": 0.09, "a": -0.003, "c": 0.117}, "volume_above_measured_percent": 1.1}, {"method": "revPBE+D3", "program": "our DFT code", "values": {"volume": 8.82, "a": 9.461, "c": 10.246}, "minus_measured": {"volume": -0.07, "a": -0.018, "c": -0.044}, "volume_above_measured_percent": -0.8, "vCPU_hours": 0.68, "longest_run": "Our DFT code, revPBE+D3 single point (52 atoms, 3×3×3 k-mesh, spin-polarised): 72 s on 4 vCPUs (Intel Xeon)"}, {"method": "rVV10", "program": "VASP 6.6.1", "values": {"volume": 9.04, "a": 9.503, "c": 10.413}, "minus_measured": {"volume": 0.15, "a": 0.024, "c": 0.123}, "volume_above_measured_percent": 1.7}, {"method": "vdW-DF-cx", "program": "VASP 6.6.1", "values": {"volume": 8.9, "a": 9.478, "c": 10.3}, "minus_measured": {"volume": 0.01, "a": -0.001, "c": 0.01}, "volume_above_measured_percent": 0.1}, {"method": "vdW-DF2", "program": "VASP 6.6.1", "values": {"volume": 9.5, "a": 9.59, "c": 10.748}, "minus_measured": {"volume": 0.61, "a": 0.111, "c": 0.458}, "volume_above_measured_percent": 6.9}, {"method": "vdW-DF3-opt2", "program": "VASP 6.6.1", "values": {"volume": 8.88, "a": 9.45, "c": 10.348}, "minus_measured": {"volume": -0.01, "a": -0.029, "c": 0.058}, "volume_above_measured_percent": -0.1}], "meta-GGAs": [{"method": "LAK", "program": "VASP 6.6.1", "values": {"volume": 9.02, "a": 9.461, "c": 10.482}, "minus_measured": {"volume": 0.13, "a": -0.018, "c": 0.192}, "volume_above_measured_percent": 1.5}, {"method": "MS2", "program": "VASP 6.6.1", "values": {"volume": 9.03, "a": 9.439, "c": 10.543}, "minus_measured": {"volume": 0.14, "a": -0.04, "c": 0.253}, "volume_above_measured_percent": 1.6}, {"method": "r²SCAN", "program": "our DFT code", "values": {"volume": 8.98, "a": 9.443, "c": 10.471}, "minus_measured": {"volume": 0.09, "a": -0.036, "c": 0.181}, "volume_above_measured_percent": 1.0, "vCPU_hours": 0.29, "H100_GPU_hours": 0.00093, "longest_run": "Our DFT code, r²SCAN relaxation (52 atoms, 3×3×3 k-mesh, 5 steps): 90 s on 4 vCPUs (Intel Xeon 6975P-C)"}, {"method": "r²SCAN", "program": "VASP 6.6.1", "values": {"volume": 8.99, "a": 9.439, "c": 10.489}, "minus_measured": {"volume": 0.1, "a": -0.04, "c": 0.199}, "volume_above_measured_percent": 1.1}, {"method": "r²SCAN", "program": "ABINIT 10.8.3", "values": {"volume": 9.01, "a": 9.457, "c": 10.473}, "minus_measured": {"volume": 0.12, "a": -0.022, "c": 0.183}, "volume_above_measured_percent": 1.3}, {"method": "r²SCAN+D3", "program": "our DFT code", "values": {"volume": 8.73, "a": 9.397, "c": 10.283}, "minus_measured": {"volume": -0.16, "a": -0.082, "c": -0.007}, "volume_above_measured_percent": -1.8, "vCPU_hours": 0.67, "longest_run": "Our DFT code, r²SCAN+D3 relaxation (52 atoms, 3×3×3 k-mesh, 7 steps): 74 s on 16 vCPUs (AMD EPYC)"}, {"method": "r²SCAN+D4", "program": "our DFT code", "values": {"volume": 8.79, "a": 9.408, "c": 10.327}, "minus_measured": {"volume": -0.1, "a": -0.071, "c": 0.037}, "volume_above_measured_percent": -1.1, "vCPU_hours": 0.63, "longest_run": "Our DFT code, r²SCAN+D4 relaxation (52 atoms, 3×3×3 k-mesh, 7 steps): 49 s on 16 vCPUs (AMD EPYC)"}, {"method": "r²SCAN+rVV10", "program": "our DFT code", "values": {"volume": 8.71, "a": 9.399, "c": 10.25}, "minus_measured": {"volume": -0.18, "a": -0.08, "c": -0.04}, "volume_above_measured_percent": -2.1, "vCPU_hours": 0.99, "longest_run": "Our DFT code, r²SCAN+rVV10 relaxation (52 atoms, 3×3×3 k-mesh, 8 steps): 2.0 min on 16 vCPUs (Intel Xeon)"}, {"method": "SCAN", "program": "VASP 6.6.1", "values": {"volume": 8.88, "a": 9.425, "c": 10.401}, "minus_measured": {"volume": -0.01, "a": -0.054, "c": 0.111}, "volume_above_measured_percent": -0.1}], "hybrid functionals": [{"method": "B3LYP", "program": "our DFT code", "values": {"volume": 9.54, "a": 9.519, "c": 10.95}, "minus_measured": {"volume": 0.65, "a": 0.04, "c": 0.66}, "volume_above_measured_percent": 7.3, "vCPU_hours": 2.3, "longest_run": "Our DFT code, B3LYP relaxation (52 atoms, 2×2×2 k-mesh, 8 steps): 3.6 min on 16 vCPUs (AMD EPYC)"}, {"method": "HSE06", "program": "our DFT code", "values": {"volume": 9.26, "a": 9.468, "c": 10.748}, "minus_measured": {"volume": 0.37, "a": -0.011, "c": 0.458}, "volume_above_measured_percent": 4.2, "vCPU_hours": 2.6, "longest_run": "Our DFT code, HSE06 relaxation (52 atoms, 2×2×2 k-mesh, 8 steps): 5.2 min on 16 vCPUs (Intel Xeon)"}, {"method": "HSE06", "program": "VASP 6.6.1", "values": {"volume": 9.26, "a": 9.466, "c": 10.751}, "minus_measured": {"volume": 0.37, "a": -0.013, "c": 0.461}, "volume_above_measured_percent": 4.2}, {"method": "HSE06+D3", "program": "our DFT code", "values": {"volume": 8.72, "a": 9.383, "c": 10.305}, "minus_measured": {"volume": -0.17, "a": -0.096, "c": 0.015}, "volume_above_measured_percent": -1.9, "vCPU_hours": 2.0, "longest_run": "Our DFT code, HSE06+D3 relaxation (52 atoms, 2×2×2 k-mesh, 7 steps): 2.7 min on 16 vCPUs (AMD EPYC)"}, {"method": "HSEsol", "program": "our DFT code", "values": {"volume": 8.92, "a": 9.401, "c": 10.499}, "minus_measured": {"volume": 0.03, "a": -0.078, "c": 0.209}, "volume_above_measured_percent": 0.4, "vCPU_hours": 2.3, "longest_run": "Our DFT code, HSEsol relaxation (52 atoms, 2×2×2 k-mesh, 8 steps): 5.8 min on 16 vCPUs (AMD EPYC)"}, {"method": "PBE0", "program": "our DFT code", "values": {"volume": 9.25, "a": 9.467, "c": 10.733}, "minus_measured": {"volume": 0.36, "a": -0.012, "c": 0.443}, "volume_above_measured_percent": 4.1, "vCPU_hours": 1.7, "longest_run": "Our DFT code, PBE0 relaxation (52 atoms, 2×2×2 k-mesh, 8 steps): 3.6 min on 16 vCPUs (AMD EPYC)"}, {"method": "r²SCAN0", "program": "our DFT code", "values": {"volume": 8.84, "a": 9.395, "c": 10.413}, "minus_measured": {"volume": -0.05, "a": -0.084, "c": 0.123}, "volume_above_measured_percent": -0.6, "vCPU_hours": 1.6, "longest_run": "Our DFT code, r²SCAN0 relaxation (52 atoms, 2×2×2 k-mesh, 5 steps): 3.6 min on 16 vCPUs (Intel Xeon)"}, {"method": "r²SCANh", "program": "our DFT code", "values": {"volume": 8.92, "a": 9.424, "c": 10.448}, "minus_measured": {"volume": 0.03, "a": -0.055, "c": 0.158}, "volume_above_measured_percent": 0.4, "vCPU_hours": 2.1, "longest_run": "Our DFT code, r²SCANh relaxation (52 atoms, 2×2×2 k-mesh, 4 steps): 5.1 min on 16 vCPUs (Intel Xeon)"}]}, "without_a_value": [{"methods": ["revTPSS in VASP"], "why": "Our set-up doesn't run it."}, {"methods": ["r²SCAN-L in VASP"], "why": "Our set-up doesn't run it."}, {"methods": ["OFR2 in VASP"], "why": "Our set-up doesn't run it."}]}